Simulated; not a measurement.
{"formula": "KN3", "space_group": "I4/mcm", "property": "permittivity and refractive index", "units": {}, "notes": ["A static permittivity can change greatly with temperature where a phonon is soft.", "The starting structure is a measured one from the Crystallography Open Database, with 8 atoms in the primitive cell.", "A method without structure_from relaxed the crystal itself. Its time sums all of its runs on this crystal, with any search of magnetic orders. A method with structure_from starts from that ground state, whose runs its time leaves out, and so does one with relaxed_again_from, which then relaxes the crystal by its own method. Runs on elements and free atoms, which many crystals share, are mostly left out too. Machines differ, so like runs' times can differ severalfold. K-points are counted before symmetry."], "measured": [{"quantity": "static permittivity along c", "value": 5.6, "conditions": "give or take 0.5, along c, by a capacitance bridge, on a single crystal", "source": "Garrett and Kemmey, Technical Report ARLCD-TR-80023, 1980"}], "calculated": {"the local density approximation": [{"method": "LDA", "program": "our DFT code", "structure_from": "LDA", "calculation": "the dielectric response", "values": {"static permittivity along c": 4.35}, "minus_measured": {"static permittivity along c": -1.25}, "vCPU_hours": 0.1, "longest_run": "Our DFT code, LDA DFPT Γ-point phonons, permittivity and Born charges with their ground state (8 atoms, 72 k-points, 288-point k-mesh for the field's response in a reduced basis): 90 s on 4 vCPUs (AMD EPYC)"}], "GGAs": [{"method": "BLYP", "program": "our DFT code", "structure_from": "BLYP", "calculation": "the dielectric response", "values": {"static permittivity along c": 6.22}, "minus_measured": {"static permittivity along c": 0.62}, "vCPU_hours": 0.032, "longest_run": "Our DFT code, BLYP DFPT Γ-point phonons, permittivity and Born charges with their ground state (8 atoms, 75 k-points): 29 s on 4 vCPUs (AMD EPYC)"}, {"method": "PBE", "program": "our DFT code", "structure_from": "PBE", "calculation": "the dielectric response", "values": {"static permittivity along c": 5.7}, "minus_measured": {"static permittivity along c": 0.1}, "vCPU_hours": 0.029, "longest_run": "Our DFT code, PBE DFPT Γ-point phonons, permittivity and Born charges with their ground state (8 atoms, 4×4×4 k-mesh): 26 s on 4 vCPUs (AMD EPYC)"}, {"method": "PBEsol", "program": "our DFT code", "structure_from": "PBEsol", "calculation": "the dielectric response", "values": {"static permittivity along c": 5.07}, "minus_measured": {"static permittivity along c": -0.53}, "vCPU_hours": 0.023, "longest_run": "Our DFT code, PBEsol DFPT Γ-point phonons, permittivity and Born charges with their ground state (8 atoms, 4×4×4 k-mesh): 21 s on 4 vCPUs (AMD EPYC)"}, {"method": "revPBE", "program": "our DFT code", "structure_from": "revPBE", "calculation": "the dielectric response", "values": {"static permittivity along c": 7.58}, "minus_measured": {"static permittivity along c": 1.98}, "vCPU_hours": 0.034, "longest_run": "Our DFT code, revPBE DFPT Γ-point phonons, permittivity and Born charges with their ground state (8 atoms, 75 k-points): 31 s on 4 vCPUs (AMD EPYC)"}, {"method": "RPBE", "program": "our DFT code", "structure_from": "RPBE", "calculation": "the dielectric response", "values": {"static permittivity along c": 7.6}, "minus_measured": {"static permittivity along c": 2.0}, "vCPU_hours": 0.039, "longest_run": "Our DFT code, RPBE DFPT Γ-point phonons, permittivity and Born charges with their ground state (8 atoms, 75 k-points): 35 s on 4 vCPUs (AMD EPYC)"}], "GGAs with dispersion forces": [{"method": "PBE+D3", "program": "our DFT code", "structure_from": "PBE+D3", "calculation": "the dielectric response", "values": {"static permittivity along c": 4.76}, "minus_measured": {"static permittivity along c": -0.84}, "vCPU_hours": 0.024, "longest_run": "Our DFT code, PBE+D3 DFPT Γ-point phonons, permittivity and Born charges with their ground state (8 atoms, 4×4×4 k-mesh): 22 s on 4 vCPUs (AMD EPYC)"}, {"method": "revPBE+D3", "program": "our DFT code", "structure_from": "revPBE+D3", "calculation": "the dielectric response", "values": {"static permittivity along c": 4.78}, "minus_measured": {"static permittivity along c": -0.82}, "vCPU_hours": 0.034, "longest_run": "Our DFT code, revPBE+D3 DFPT Γ-point phonons, permittivity and Born charges with their ground state (8 atoms, 4×4×4 k-mesh): 31 s on 4 vCPUs (AMD EPYC)"}], "meta-GGAs": [{"method": "r²SCAN", "program": "our DFT code", "structure_from": "r²SCAN", "calculation": "the dielectric response", "values": {"static permittivity along c": 4.45}, "minus_measured": {"static permittivity along c": -1.15}, "vCPU_hours": 0.082, "longest_run": "Our DFT code, r²SCAN DFPT Γ-point phonons, permittivity and Born charges with their ground state (8 atoms, 4×4×4 k-mesh): 74 s on 4 vCPUs (AMD EPYC)"}, {"method": "r²SCAN", "program": "VASP 6.6.1", "structure_from": "r²SCAN", "calculation": "the dielectric response", "notes": ["VASP calculated the response to a field from finite fields, and the vibrations at Γ from displacements in r²SCAN, for the crystal as our DFT code relaxed it."], "values": {"static permittivity along c": 4.41}, "minus_measured": {"static permittivity along c": -1.19}}, {"method": "r²SCAN+D3", "program": "our DFT code", "structure_from": "r²SCAN+D3", "calculation": "the dielectric response", "values": {"static permittivity along c": 4.23}, "minus_measured": {"static permittivity along c": -1.37}, "vCPU_hours": 0.082, "longest_run": "Our DFT code, r²SCAN+D3 DFPT Γ-point phonons, permittivity and Born charges with their ground state (8 atoms, 4×4×4 k-mesh): 74 s on 4 vCPUs (AMD EPYC)"}, {"method": "r²SCAN+D4", "program": "our DFT code", "structure_from": "r²SCAN+D4", "calculation": "the dielectric response", "values": {"static permittivity along c": 4.31}, "minus_measured": {"static permittivity along c": -1.29}, "vCPU_hours": 0.11, "longest_run": "Our DFT code, r²SCAN+D4 finite-difference Γ-point phonons with their ground state (8 atoms, 4×4×4 k-mesh): 73 s on 4 vCPUs (AMD EPYC)"}, {"method": "r²SCAN+rVV10", "program": "our DFT code", "structure_from": "r²SCAN+rVV10", "calculation": "the dielectric response", "values": {"static permittivity along c": 4.13}, "minus_measured": {"static permittivity along c": -1.47}, "vCPU_hours": 0.59, "longest_run": "Our DFT code, r²SCAN+rVV10 finite-difference Γ-point phonons with their ground state (8 atoms, 72 k-points): 2.1 min on 16 vCPUs (AMD EPYC)"}], "hybrid functionals": [{"method": "B3LYP", "program": "our DFT code", "structure_from": "B3LYP", "calculation": "the dielectric response", "values": {"static permittivity along c": 5.52}, "minus_measured": {"static permittivity along c": -0.08}, "vCPU_hours": 0.87, "longest_run": "Our DFT code, B3LYP DFPT Γ-point phonons with their ground state (8 atoms, 4×4×4 k-mesh): 2.7 min on 16 vCPUs (AMD EPYC)"}, {"method": "HSE06", "program": "our DFT code", "structure_from": "HSE06", "calculation": "the dielectric response", "values": {"static permittivity along c": 5.25}, "minus_measured": {"static permittivity along c": -0.35}, "vCPU_hours": 2.5, "longest_run": "Our DFT code, HSE06 DFPT permittivity and Born charges with their ground state (8 atoms, 16 k-points, 32-point k-mesh for the field's response in a reduced basis, 3×3×3 k-mesh for the exact exchange in that response): 6.3 min on 16 vCPUs (AMD EPYC)"}, {"method": "HSE06+D3", "program": "our DFT code", "structure_from": "HSE06+D3", "calculation": "the dielectric response", "values": {"static permittivity along c": 4.4}, "minus_measured": {"static permittivity along c": -1.2}, "vCPU_hours": 1.5, "longest_run": "Our DFT code, HSE06 DFPT permittivity and Born charges with their ground state (8 atoms, 3×3×3 k-mesh, 4×4×4 k-mesh for the field's response in a reduced basis, 3×3×3 k-mesh for the exact exchange in that response): 3.5 min on 16 vCPUs (AMD EPYC)"}, {"method": "HSEsol", "program": "our DFT code", "structure_from": "HSEsol", "calculation": "the dielectric response", "values": {"static permittivity along c": 4.84}, "minus_measured": {"static permittivity along c": -0.76}, "vCPU_hours": 1.7, "longest_run": "Our DFT code, HSEsol DFPT permittivity and Born charges with their ground state (8 atoms, 3×3×3 k-mesh, 4×4×4 k-mesh for the field's response in a reduced basis, 3×3×3 k-mesh for the exact exchange in that response): 4.0 min on 16 vCPUs (AMD EPYC)"}, {"method": "PBE0", "program": "our DFT code", "structure_from": "PBE0", "calculation": "the dielectric response", "values": {"static permittivity along c": 5.23}, "minus_measured": {"static permittivity along c": -0.37}, "vCPU_hours": 1.3, "longest_run": "Our DFT code, PBE0 DFPT Γ-point phonons with their ground state (8 atoms, 4×4×4 k-mesh): 4.2 min on 16 vCPUs (AMD EPYC)"}, {"method": "r²SCAN0", "program": "our DFT code", "structure_from": "r²SCAN0", "calculation": "the dielectric response", "values": {"static permittivity along c": 4.39}, "minus_measured": {"static permittivity along c": -1.21}, "vCPU_hours": 1.3, "longest_run": "Our DFT code, r²SCAN0 DFPT Γ-point phonons with their ground state (8 atoms, 4×4×4 k-mesh): 4.4 min on 16 vCPUs (AMD EPYC)"}, {"method": "r²SCANh", "program": "our DFT code", "structure_from": "r²SCANh", "calculation": "the dielectric response", "values": {"static permittivity along c": 4.42}, "minus_measured": {"static permittivity along c": -1.18}, "vCPU_hours": 0.64, "longest_run": "Our DFT code, r²SCANh DFPT Γ-point phonons with their ground state (8 atoms, 4×4×4 k-mesh): 1.9 min on 16 vCPUs (AMD EPYC)"}]}}